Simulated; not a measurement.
{"formula": "InAs", "space_group": "F-43m", "property": "thermal expansion", "units": {"linear thermal expansion": "10⁻⁶/K"}, "notes": ["The starting structure is a measured one from the Crystallography Open Database, with 2 atoms in the primitive cell.", "A method without structure_from relaxed the crystal itself. Its time sums all of its runs on this crystal, with any search of magnetic orders. A method with structure_from starts from that ground state, whose runs its time leaves out, and so does one with relaxed_again_from, which then relaxes the crystal by its own method. Runs on elements and free atoms, which many crystals share, are mostly left out too. Machines differ, so like runs' times can differ severalfold. K-points are counted before symmetry."], "notes_on_several_methods": [{"methods": "all", "note": "This first-order formula was chosen here over the full quasi-harmonic one because it matched measured expansions better, and this crystal may have been among those compared."}], "measured": [{"quantity": "linear thermal expansion", "value": 4.52, "conditions": "at 300 K", "source": "quoted on the web site cleanroom.byu.edu"}], "calculated": {"learned potentials": [{"method": "PET-MAD, quasi-harmonic to first order, on a structure that the potential relaxed and DFT didn't, at 300 K", "program": "the learned potential PET-MAD", "relaxed_again_from": "r²SCAN+rVV10", "calculation": "quasi-harmonic phonons in a learned potential", "values": {"linear thermal expansion": 4.71}, "minus_measured": {"linear thermal expansion": 0.19}, "vCPU_hours": 0.056, "longest_run": "The learned potential PET-MAD, relaxation, and quasi-harmonic phonons in supercells (2-atom unit cell): 35 s on 4 vCPUs (AMD EPYC)"}, {"method": "PET-OMAD, quasi-harmonic to first order, on a structure that the potential relaxed and DFT didn't, at 300 K", "program": "the learned potential PET-OMAD", "relaxed_again_from": "r²SCAN+rVV10", "calculation": "quasi-harmonic phonons in a learned potential", "values": {"linear thermal expansion": 4.82}, "minus_measured": {"linear thermal expansion": 0.3}, "vCPU_hours": 0.037, "longest_run": "The learned potential PET-OMAD, relaxation, and quasi-harmonic phonons in supercells (2-atom unit cell): 24 s on 4 vCPUs (AMD EPYC)"}, {"method": "PET-OMat, quasi-harmonic to first order, on a structure that the potential relaxed and DFT didn't, at 300 K", "program": "the learned potential PET-OMat", "relaxed_again_from": "r²SCAN+rVV10", "calculation": "quasi-harmonic phonons in a learned potential", "values": {"linear thermal expansion": 7.02}, "minus_measured": {"linear thermal expansion": 2.5}, "vCPU_hours": 0.042, "longest_run": "The learned potential PET-OMat, relaxation, and quasi-harmonic phonons in supercells (2-atom unit cell): 27 s on 4 vCPUs (AMD EPYC)"}], "GGAs": [{"method": "PBEsol, quasi-harmonic to first order, at 300 K, on the crystal relaxed again in that", "program": "The DFT code; the learned potential PET-OMAD; the learned potential PET-MAD; the learned potential PET-OMat", "relaxed_again_from": "r²SCAN+rVV10", "calculation": "quasi-harmonic phonons", "notes": ["Learned potentials only chose its wavevectors and screened its stability."], "values": {"linear thermal expansion": 5.16}, "minus_measured": {"linear thermal expansion": 0.64}, "vCPU_hours": 2.4, "longest_run": "PBEsol single point (12 atoms, 100 k-points): 90 s on 4 vCPUs (Intel Xeon)"}], "meta-GGAs": [{"method": "r²SCAN+rVV10, quasi-harmonic to first order, at 300 K", "program": "The DFT code; the learned potential PET-OMAD; the learned potential PET-MAD; the learned potential PET-OMat", "structure_from": "r²SCAN+rVV10", "calculation": "quasi-harmonic phonons", "notes": ["Learned potentials only chose its wavevectors and screened its stability."], "values": {"linear thermal expansion": 4.92}, "minus_measured": {"linear thermal expansion": 0.4}, "vCPU_hours": 11, "longest_run": "r²SCAN+rVV10 single point (12 atoms, 100 k-points): 3.0 min on 16 vCPUs (Intel Xeon)"}]}}